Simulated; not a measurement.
{"formula": "VPt3", "space_group": "I4/mmm", "property": "cell", "units": {"volume": "Å³ per atom", "a": "Å", "c": "Å"}, "notes": ["The measured volume is a single paper's, mostly at room temperature, and other papers' can differ from it by 1 or 2%.", "A calculated cell leaves out zero-point and thermal expansion, unless its method names them.", "The starting structure is a measured one from the Crystallography Open Database, with 4 atoms in the primitive cell.", "Each ground state has the lowest of a few collinear magnetic orders, which needn't be the real crystal's.", "A method without structure_from relaxed the crystal itself. Its time sums all of its runs on this crystal, with any search of magnetic orders. A method with structure_from starts from that ground state, whose runs its time leaves out, and so does one with relaxed_again_from, which then relaxes the crystal by its own method. Runs on elements and free atoms, which many crystals share, are mostly left out too. Machines differ, so like runs' times can differ severalfold. K-points are counted before symmetry."], "measured": [{"quantity": "volume", "value": 14.58, "conditions": "at an unlisted temperature", "source": "Dwight et al., Acta Crystallographica 14, 75, 1961; COD 2311011"}, {"quantity": "a", "value": 3.861, "conditions": "at an unlisted temperature", "source": "Dwight et al., Acta Crystallographica 14, 75, 1961; COD 2311011"}, {"quantity": "c", "value": 7.824, "conditions": "at an unlisted temperature", "source": "Dwight et al., Acta Crystallographica 14, 75, 1961; COD 2311011"}], "calculated": {"learned potentials": [{"method": "MACE-MPA-0 (a learned potential that was trained on PBE), at its own relaxed structure and not DFT's", "program": "UPET 0.3.1; MACE 0.3.16; ASE 3.30", "calculation": "a look by learned potentials", "values": {"volume": 14.97}, "minus_measured": {"volume": 0.39}, "vCPU_hours": 0.35, "longest_run": "The learned potentials MACE-MPA-0, PET-MAD, PET-OMat and PET-OMATPES, relaxation in each (16 atoms): 37 s on 4 vCPUs (AMD EPYC)", "time_is_shared_with": ["PET-OMATPES", "PET-OMat"]}, {"method": "PET-OMat (a learned potential that was trained on PBE), at its own relaxed structure and not DFT's", "program": "UPET 0.3.1; MACE 0.3.16; ASE 3.30", "calculation": "a look by learned potentials", "values": {"volume": 14.93}, "minus_measured": {"volume": 0.35}, "vCPU_hours": 0.35, "longest_run": "The learned potentials MACE-MPA-0, PET-MAD, PET-OMat and PET-OMATPES, relaxation in each (16 atoms): 37 s on 4 vCPUs (AMD EPYC)", "time_is_shared_with": ["PET-OMATPES", "MACE-MPA-0"]}, {"method": "PET-OMATPES (a learned potential that was trained on r²SCAN), at its own relaxed structure and not DFT's", "program": "UPET 0.3.1; MACE 0.3.16; ASE 3.30", "calculation": "a look by learned potentials", "values": {"volume": 14.76}, "minus_measured": {"volume": 0.18}, "vCPU_hours": 0.35, "longest_run": "The learned potentials MACE-MPA-0, PET-MAD, PET-OMat and PET-OMATPES, relaxation in each (16 atoms): 37 s on 4 vCPUs (AMD EPYC)", "time_is_shared_with": ["PET-OMat", "MACE-MPA-0"]}], "the local density approximation": [{"method": "LDA", "program": "our DFT code", "values": {"volume": 14.11, "a": 3.818, "c": 7.743}, "minus_measured": {"volume": -0.47, "a": -0.043, "c": -0.081}, "volume_above_measured_percent": -3.2, "magnetic_order": "none", "vCPU_hours": 0.59, "longest_run": "Our DFT code, LDA single point (8 atoms, 1,728 k-points, spin-polarised): 92 s on 4 vCPUs (Intel Xeon)"}], "GGAs": [{"method": "AM05", "program": "VASP 6.6.1", "values": {"volume": 14.3, "a": 3.835, "c": 7.778}, "minus_measured": {"volume": -0.28, "a": -0.026, "c": -0.046}, "volume_above_measured_percent": -1.9, "magnetic_order": "none"}, {"method": "BLYP", "program": "our DFT code", "values": {"volume": 15.82, "a": 3.957, "c": 8.083}, "minus_measured": {"volume": 1.24, "a": 0.096, "c": 0.259}, "volume_above_measured_percent": 8.5, "magnetic_order": "antiferromagnetic", "vCPU_hours": 0.42, "longest_run": "Our DFT code, BLYP single point (8 atoms, 300 k-points, spin-polarised, light settings): 43 s on 4 vCPUs (Intel Xeon)"}, {"method": "PBE", "program": "VASP 6.6.1", "values": {"volume": 14.97, "a": 3.887, "c": 7.922}, "minus_measured": {"volume": 0.39, "a": 0.026, "c": 0.098}, "volume_above_measured_percent": 2.6, "magnetic_order": "antiferromagnetic"}, {"method": "PBE", "program": "our DFT code", "values": {"volume": 14.97, "a": 3.889, "c": 7.919}, "minus_measured": {"volume": 0.39, "a": 0.028, "c": 0.095}, "volume_above_measured_percent": 2.7, "magnetic_order": "antiferromagnetic", "vCPU_hours": 0.38, "longest_run": "Our DFT code, PBE single point (8 atoms, 300 k-points, spin-polarised, light settings): 57 s on 4 vCPUs (Intel Xeon)"}, {"method": "PBEsol", "program": "our DFT code", "values": {"volume": 14.42, "a": 3.842, "c": 7.812}, "minus_measured": {"volume": -0.16, "a": -0.019, "c": -0.012}, "volume_above_measured_percent": -1.1, "magnetic_order": "antiferromagnetic", "vCPU_hours": 0.46, "longest_run": "Our DFT code, PBEsol single point (8 atoms, 300 k-points, spin-polarised, light settings): 30 s on 4 vCPUs (Intel Xeon)"}, {"method": "PBEsol", "program": "VASP 6.6.1", "values": {"volume": 14.4, "a": 3.84, "c": 7.816}, "minus_measured": {"volume": -0.18, "a": -0.021, "c": -0.008}, "volume_above_measured_percent": -1.2, "magnetic_order": "ferromagnetic, undecided"}, {"method": "revPBE", "program": "our DFT code", "values": {"volume": 15.18, "a": 3.905, "c": 7.964}, "minus_measured": {"volume": 0.6, "a": 0.044, "c": 0.14}, "volume_above_measured_percent": 4.1, "magnetic_order": "antiferromagnetic", "vCPU_hours": 0.69, "longest_run": "Our DFT code, revPBE single point (8 atoms, 1,728 k-points, spin-polarised): 54 s on 16 vCPUs (Intel Xeon)"}, {"method": "RPBE", "program": "our DFT code", "values": {"volume": 15.26, "a": 3.912, "c": 7.98}, "minus_measured": {"volume": 0.68, "a": 0.051, "c": 0.156}, "volume_above_measured_percent": 4.7, "magnetic_order": "antiferromagnetic", "vCPU_hours": 0.44, "longest_run": "Our DFT code, RPBE single point (8 atoms, 300 k-points, spin-polarised, light settings): 35 s on 4 vCPUs (Intel Xeon)"}], "GGAs with dispersion forces": [{"method": "BEEF-vdW", "program": "VASP 6.6.1", "values": {"volume": 15.24, "a": 3.908, "c": 7.982}, "minus_measured": {"volume": 0.66, "a": 0.047, "c": 0.158}, "volume_above_measured_percent": 4.5, "magnetic_order": "antiferromagnetic"}, {"method": "optB88-vdW", "program": "VASP 6.6.1", "values": {"volume": 15.02, "a": 3.892, "c": 7.936}, "minus_measured": {"volume": 0.44, "a": 0.031, "c": 0.112}, "volume_above_measured_percent": 3.1, "magnetic_order": "antiferromagnetic"}, {"method": "PBE+D3", "program": "our DFT code", "values": {"volume": 14.49, "a": 3.848, "c": 7.83}, "minus_measured": {"volume": -0.09, "a": -0.013, "c": 0.006}, "volume_above_measured_percent": -0.6, "magnetic_order": "antiferromagnetic", "vCPU_hours": 0.57, "longest_run": "Our DFT code, PBE+D3 single point (8 atoms, 1,728 k-points, spin-polarised): 46 s on 16 vCPUs (Intel Xeon)"}, {"method": "revPBE+D3", "program": "our DFT code", "values": {"volume": 14.24, "a": 3.826, "c": 7.783}, "minus_measured": {"volume": -0.34, "a": -0.035, "c": -0.041}, "volume_above_measured_percent": -2.3, "magnetic_order": "antiferromagnetic", "vCPU_hours": 0.75, "longest_run": "Our DFT code, revPBE+D3 relaxation (8 atoms, 1,728 k-points, spin-polarised, 4 steps): 85 s on 16 vCPUs (Intel Xeon)"}, {"method": "rVV10", "program": "VASP 6.6.1", "values": {"volume": 15.44, "a": 3.927, "c": 8.011}, "minus_measured": {"volume": 0.86, "a": 0.066, "c": 0.187}, "volume_above_measured_percent": 5.9, "magnetic_order": "antiferromagnetic"}, {"method": "vdW-DF2", "program": "VASP 6.6.1", "values": {"volume": 16.44, "a": 4.004, "c": 8.204}, "minus_measured": {"volume": 1.86, "a": 0.143, "c": 0.38}, "volume_above_measured_percent": 12.8, "magnetic_order": "antiferromagnetic"}], "meta-GGAs": [{"method": "LAK", "program": "VASP 6.6.1", "values": {"volume": 15.33, "a": 3.906, "c": 8.042}, "minus_measured": {"volume": 0.75, "a": 0.045, "c": 0.218}, "volume_above_measured_percent": 5.2, "magnetic_order": "antiferromagnetic"}, {"method": "MS2", "program": "VASP 6.6.1", "notes": ["In our tests on magnetic metals, MS2's runs in VASP on one structure settled in states up to 0.17 eV per atom apart."], "values": {"volume": 14.43, "a": 3.832, "c": 7.861}, "minus_measured": {"volume": -0.15, "a": -0.029, "c": 0.037}, "volume_above_measured_percent": -1.0, "magnetic_order": "ferromagnetic, undecided"}, {"method": "OFR2", "program": "VASP 6.6.1", "values": {"volume": 14.51, "a": 3.842, "c": 7.862}, "minus_measured": {"volume": -0.07, "a": -0.019, "c": 0.038}, "volume_above_measured_percent": -0.5, "magnetic_order": "ferromagnetic, undecided"}, {"method": "revTPSS", "program": "VASP 6.6.1", "values": {"volume": 14.44, "a": 3.841, "c": 7.83}, "minus_measured": {"volume": -0.14, "a": -0.02, "c": 0.006}, "volume_above_measured_percent": -1.0, "magnetic_order": "antiferromagnetic"}, {"method": "r²SCAN", "program": "our DFT code", "values": {"volume": 14.74, "a": 3.861, "c": 7.91}, "minus_measured": {"volume": 0.16, "a": 0.0, "c": 0.086}, "volume_above_measured_percent": 1.1, "magnetic_order": "antiferromagnetic", "vCPU_hours": 1.8, "longest_run": "Our DFT code, r²SCAN relaxation (8 atoms, 810 k-points, spin-polarised, 4 steps): 2.2 min on 16 vCPUs (AMD EPYC)"}, {"method": "r²SCAN", "program": "VASP 6.6.1", "values": {"volume": 14.74, "a": 3.86, "c": 7.914}, "minus_measured": {"volume": 0.16, "a": -0.001, "c": 0.09}, "volume_above_measured_percent": 1.1, "magnetic_order": "antiferromagnetic"}, {"method": "r²SCAN+D3", "program": "our DFT code", "values": {"volume": 14.52, "a": 3.843, "c": 7.867}, "minus_measured": {"volume": -0.06, "a": -0.018, "c": 0.043}, "volume_above_measured_percent": -0.4, "magnetic_order": "antiferromagnetic", "vCPU_hours": 1.5, "longest_run": "Our DFT code, r²SCAN+D3 relaxation (8 atoms, 810 k-points, spin-polarised, 4 steps): 1.8 min on 16 vCPUs (AMD EPYC)"}, {"method": "r²SCAN+D4", "program": "our DFT code", "values": {"volume": 14.63, "a": 3.851, "c": 7.888}, "minus_measured": {"volume": 0.05, "a": -0.01, "c": 0.064}, "volume_above_measured_percent": 0.3, "magnetic_order": "antiferromagnetic", "vCPU_hours": 2.0, "longest_run": "Our DFT code, r²SCAN+D4 single point with band energies (8 atoms, 1,728 k-points, bands at 296 k-points, spin-polarised): 2.9 min on 16 vCPUs (Intel Xeon)"}, {"method": "r²SCAN+rVV10", "program": "our DFT code", "values": {"volume": 14.58, "a": 3.848, "c": 7.879}, "minus_measured": {"volume": 0.0, "a": -0.013, "c": 0.055}, "volume_above_measured_percent": 0.0, "magnetic_order": "antiferromagnetic", "vCPU_hours": 2.2, "longest_run": "Our DFT code, r²SCAN+rVV10 relaxation (8 atoms, 810 k-points, spin-polarised, 4 steps): 2.4 min on 16 vCPUs (AMD EPYC)"}, {"method": "SCAN", "program": "VASP 6.6.1", "values": {"volume": 14.4, "a": 3.826, "c": 7.867}, "minus_measured": {"volume": -0.18, "a": -0.035, "c": 0.043}, "volume_above_measured_percent": -1.3, "magnetic_order": "antiferromagnetic"}], "hybrid functionals": [{"method": "B3LYP", "program": "our DFT code", "values": {"volume": 15.67, "a": 3.953, "c": 8.021}, "minus_measured": {"volume": 1.09, "a": 0.092, "c": 0.197}, "volume_above_measured_percent": 7.5, "magnetic_order": "ferromagnetic, undecided", "vCPU_hours": 21, "longest_run": "Our DFT code, B3LYP single point (8 atoms, 216 k-points, spin-polarised): 24 min on 16 vCPUs (Intel Xeon)"}, {"method": "HSE06", "program": "our DFT code", "values": {"volume": 14.88, "a": 3.885, "c": 7.886}, "minus_measured": {"volume": 0.3, "a": 0.024, "c": 0.062}, "volume_above_measured_percent": 2.0, "magnetic_order": "ferromagnetic", "vCPU_hours": 22, "longest_run": "Our DFT code, HSE06 relaxation (8 atoms, 216 k-points, spin-polarised, 5 steps): 39 min on 16 vCPUs (Intel Xeon)"}, {"method": "HSE06+D3", "program": "our DFT code", "values": {"volume": 14.17, "a": 3.821, "c": 7.765}, "minus_measured": {"volume": -0.41, "a": -0.04, "c": -0.059}, "volume_above_measured_percent": -2.8, "magnetic_order": "ferromagnetic, undecided", "vCPU_hours": 15, "longest_run": "Our DFT code, HSE06+D3 single point (8 atoms, 216 k-points, spin-polarised): 18 min on 16 vCPUs (Intel Xeon)"}, {"method": "HSEsol", "program": "our DFT code", "values": {"volume": 14.43, "a": 3.844, "c": 7.813}, "minus_measured": {"volume": -0.15, "a": -0.017, "c": -0.011}, "volume_above_measured_percent": -1.0, "magnetic_order": "ferromagnetic", "vCPU_hours": 14, "longest_run": "Our DFT code, HSEsol relaxation (8 atoms, 216 k-points, spin-polarised, 5 steps): 12 min on 16 vCPUs (AMD EPYC)"}, {"method": "PBE0", "program": "our DFT code", "values": {"volume": 14.86, "a": 3.88, "c": 7.896}, "minus_measured": {"volume": 0.28, "a": 0.019, "c": 0.072}, "volume_above_measured_percent": 1.9, "magnetic_order": "ferromagnetic", "vCPU_hours": 16, "longest_run": "Our DFT code, PBE0 single point (8 atoms, 216 k-points, spin-polarised): 13 min on 16 vCPUs (AMD EPYC)"}, {"method": "r²SCAN0", "program": "our DFT code", "values": {"volume": 14.85, "a": 3.888, "c": 7.859}, "minus_measured": {"volume": 0.27, "a": 0.027, "c": 0.035}, "volume_above_measured_percent": 1.8, "magnetic_order": "ferromagnetic, undecided", "vCPU_hours": 28, "longest_run": "Our DFT code, r²SCAN0 relaxation (4 atoms, 432 k-points, spin-polarised, 5 steps): 42 min on 16 vCPUs (Intel Xeon)"}, {"method": "r²SCANh", "program": "our DFT code", "values": {"volume": 14.68, "a": 3.846, "c": 7.94}, "minus_measured": {"volume": 0.1, "a": -0.015, "c": 0.116}, "volume_above_measured_percent": 0.7, "magnetic_order": "antiferromagnetic, undecided", "vCPU_hours": 13, "longest_run": "Our DFT code, r²SCANh relaxation (8 atoms, 216 k-points, spin-polarised, 5 steps): 18 min on 16 vCPUs (Intel Xeon)"}]}, "without_a_value": [{"methods": ["rev-vdW-DF2 in VASP", "optB86b-vdW in VASP", "vdW-DF-cx in VASP", "vdW-DF3-opt2 in VASP", "r²SCAN in ABINIT"], "why": "It gave no result. The electrons settled in another state when the bands were calculated."}, {"methods": ["PBE+U in our DFT code"], "why": "Our set-up doesn't run it: PBE+U's Hubbard U and elements' energies were fitted to oxides, and don't hold in an alloy."}, {"methods": ["r²SCAN-L in VASP"], "why": "It gave no result. The electrons did not reach self-consistency."}]}